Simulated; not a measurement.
{"formula": "MnCr2S4", "space_group": "Fd-3m", "property": "magnetic order and moments", "units": {"net spin moment": "μB per formula unit", "spin moment of Cr": "μB", "spin moment of Mn": "μB"}, "notes": ["A real order can be non-collinear, or repeat over a longer distance than any of the few arrangements that are calculated.", "A measured moment includes the orbital part, which a calculation without spin–orbit coupling leaves out.", "An ordered moment that is measured by neutrons includes the orbital part, and in an antiferromagnet is lowered by zero-point fluctuations of the spins, while a calculated one is the spin within a sphere.", "An atom's calculated moment is the spin within a sphere whose radius is about 0.4 of its shortest bond. That isn't what is measured: in an ionic crystal it leaves out part of the ion's spin, a tenth in one test. So no difference from a measured moment is worked out.", "The measured volume is a single paper's, mostly at room temperature, and other papers' can differ from it by 1 or 2%.", "A ground state's magnetic order is among collinear orders.", "A ground state's net spin moment is of the spins alone.", "A ground state's spin moment of Cr is of the spin within an atomic sphere.", "A ground state's spin moment of Mn is of the spin within an atomic sphere.", "A hybrid's magnetic order is among a few collinear orders from r²SCAN's search.", "The starting structure is a measured one from the Crystallography Open Database, with 14 atoms in the primitive cell.", "The ground states with a U are in PBE+U (U = 3.9 eV on Mn and 2.8 eV on Cr).", "Each ground state has the lowest of a few collinear magnetic orders, which needn't be the real crystal's.", "A method without structure_from relaxed the crystal itself. Its time sums all of its runs on this crystal, with any search of magnetic orders. A method with structure_from starts from that ground state, whose runs its time leaves out, and so does one with relaxed_again_from, which then relaxes the crystal by its own method. Runs on elements and free atoms, which many crystals share, are mostly left out too. Machines differ, so like runs' times can differ severalfold. K-points are counted before symmetry."], "caution": "Some of these results are doubtful; see the notes after them.", "measured": [{"quantity": "magnetic order", "value": "ferrimagnetic", "conditions": "in a Yafet-Kittel pattern, at low temperature", "source": "quoted by Miyata et al., arXiv:1911.12103, 2019"}, {"quantity": "net moment", "value": 1.23, "conditions": "roughly, in a non-collinear structure of the Yafet–Kittel type, at 1.8 K, by SQUID magnetometry, on a single crystal", "source": "Tsurkan et al., Physical Review B, 2003"}, {"quantity": "ordered moment of Cr", "value": 3, "conditions": "at 4.2 K, by neutron diffraction", "source": "Menyuk et al., Journal of Applied Physics, 1965"}, {"quantity": "ordered moment of Mn", "value": 4.7, "conditions": "at 4.2 K, by neutron diffraction", "source": "Menyuk et al., Journal of Applied Physics, 1965"}], "calculated": {"the local density approximation": [{"method": "LDA", "program": "our DFT code", "notes": ["The ground state's runs didn't search the filling of the open d or f shell, so a state of lower energy, perhaps with a gap, may have been missed."], "values": {"magnetic order": "ferrimagnetic", "net spin moment": 1.0, "spin moment of Cr": 2.25, "spin moment of Mn": 3.35}, "minus_measured": {"net spin moment": -0.23}, "volume_above_measured_percent": -11.9, "vCPU_hours": 0.96, "longest_run": "Our DFT code, LDA single point (28 atoms, 108 k-points, spin-polarised): 60 s on 16 vCPUs (Intel Xeon)"}], "GGAs": [{"method": "AM05", "program": "VASP 6.6.1", "notes": ["The ground state's runs didn't search the filling of the open d or f shell, so a state of lower energy, perhaps with a gap, may have been missed."], "values": {"magnetic order": "ferrimagnetic", "net spin moment": 1.0, "spin moment of Cr": 2.45, "spin moment of Mn": 3.7}, "minus_measured": {"net spin moment": -0.23}, "volume_above_measured_percent": -6.8}, {"method": "BLYP", "program": "our DFT code", "values": {"magnetic order": "ferrimagnetic", "net spin moment": 1.0, "spin moment of Cr": 2.6, "spin moment of Mn": 3.94}, "minus_measured": {"net spin moment": -0.23}, "volume_above_measured_percent": 3.8, "vCPU_hours": 0.15, "longest_run": "Our DFT code, BLYP single point with band energies (14 atoms, 5×5×5 k-mesh, bands at 34 k-points, spin-polarised): 12 s on 4 vCPUs (AMD EPYC)"}, {"method": "PBE", "program": "our DFT code", "caution": "Some of these results are doubtful; see the notes after them.", "values": {"magnetic order": "ferrimagnetic", "net spin moment": 1.0, "spin moment of Cr": 2.54, "spin moment of Mn": 3.86}, "minus_measured": {"net spin moment": -0.23}, "volume_above_measured_percent": -2.0, "vCPU_hours": 0.18, "longest_run": "Our DFT code, PBE single point (14 atoms, 4×4×4 k-mesh, spin-polarised, light settings): 12 s on 4 vCPUs (AMD EPYC)"}, {"method": "PBEsol", "program": "our DFT code", "notes": ["The ground state's runs didn't search the filling of the open d or f shell, so a state of lower energy, perhaps with a gap, may have been missed."], "values": {"magnetic order": "ferrimagnetic", "net spin moment": 1.0, "spin moment of Cr": 2.42, "spin moment of Mn": 3.67}, "minus_measured": {"net spin moment": -0.23}, "volume_above_measured_percent": -7.3, "vCPU_hours": 0.74, "longest_run": "Our DFT code, PBEsol single point (28 atoms, 216 k-points, spin-polarised): 40 s on 16 vCPUs (AMD EPYC)"}, {"method": "revPBE", "program": "our DFT code", "values": {"magnetic order": "ferrimagnetic", "net spin moment": 6.0, "spin moment of Cr": 2.74, "spin moment of Mn": 4.02}, "minus_measured": {"net spin moment": 4.77}, "volume_above_measured_percent": 1.6, "vCPU_hours": 0.22, "longest_run": "Our DFT code, revPBE single point with band energies (14 atoms, 6×6×6 k-mesh, bands at 33 k-points, spin-polarised): 23 s on 4 vCPUs (AMD EPYC)"}, {"method": "RPBE", "program": "our DFT code", "values": {"magnetic order": "ferrimagnetic", "net spin moment": 6.0, "spin moment of Cr": 2.75, "spin moment of Mn": 4.04}, "minus_measured": {"net spin moment": 4.77}, "volume_above_measured_percent": 2.7, "vCPU_hours": 0.2, "longest_run": "Our DFT code, RPBE single point with band energies (14 atoms, 5×5×5 k-mesh, bands at 34 k-points, spin-polarised): 19 s on 4 vCPUs (AMD EPYC)"}], "GGAs with dispersion forces": [{"method": "BEEF-vdW", "program": "VASP 6.6.1", "values": {"magnetic order": "ferrimagnetic", "net spin moment": 6.0, "spin moment of Cr": 2.79, "spin moment of Mn": 4.05}, "minus_measured": {"net spin moment": 4.77}, "volume_above_measured_percent": 1.6}, {"method": "optB86b-vdW", "program": "VASP 6.6.1", "qualified_as": {"magnetic order": "undecided"}, "caution": "Some of these results are doubtful; see the notes after them.", "values": {"magnetic order": "ferrimagnetic", "net spin moment": 1.0, "spin moment of Cr": 2.52, "spin moment of Mn": 3.81}, "minus_measured": {"net spin moment": -0.23}, "volume_above_measured_percent": -3.9}, {"method": "optB88-vdW", "program": "VASP 6.6.1", "caution": "Some of these results are doubtful; see the notes after them.", "values": {"magnetic order": "ferrimagnetic", "net spin moment": 1.0, "spin moment of Cr": 2.54, "spin moment of Mn": 3.84}, "minus_measured": {"net spin moment": -0.23}, "volume_above_measured_percent": -2.1}, {"method": "PBE+D3", "program": "our DFT code", "caution": "Some of these results are doubtful; see the notes after them.", "values": {"magnetic order": "ferrimagnetic", "net spin moment": 1.0, "spin moment of Cr": 2.5, "spin moment of Mn": 3.78}, "minus_measured": {"net spin moment": -0.23}, "volume_above_measured_percent": -3.9, "vCPU_hours": 0.31, "longest_run": "Our DFT code, PBE+D3 relaxation (28 atoms, 36 k-points, spin-polarised, 7 steps): 31 s on 16 vCPUs (AMD EPYC)"}, {"method": "rev-vdW-DF2", "program": "VASP 6.6.1", "caution": "Some of these results are doubtful; see the notes after them.", "values": {"magnetic order": "ferrimagnetic", "net spin moment": 1.0, "spin moment of Cr": 2.51, "spin moment of Mn": 3.79}, "minus_measured": {"net spin moment": -0.23}, "volume_above_measured_percent": -3.9}, {"method": "rVV10", "program": "VASP 6.6.1", "values": {"magnetic order": "ferrimagnetic", "net spin moment": 1.0, "spin moment of Cr": 2.5, "spin moment of Mn": 3.81}, "minus_measured": {"net spin moment": -0.23}, "volume_above_measured_percent": -0.8}, {"method": "vdW-DF-cx", "program": "VASP 6.6.1", "qualified_as": {"magnetic order": "undecided"}, "caution": "Some of these results are doubtful; see the notes after them.", "values": {"magnetic order": "ferrimagnetic", "net spin moment": 1.0, "spin moment of Cr": 2.51, "spin moment of Mn": 3.78}, "minus_measured": {"net spin moment": -0.23}, "volume_above_measured_percent": -5.2}, {"method": "vdW-DF2", "program": "VASP 6.6.1", "qualified_as": {"magnetic order": "undecided"}, "values": {"magnetic order": "ferrimagnetic", "net spin moment": 1.0, "spin moment of Cr": 2.61, "spin moment of Mn": 3.96}, "minus_measured": {"net spin moment": -0.23}, "volume_above_measured_percent": 5.9}, {"method": "vdW-DF3-opt2", "program": "VASP 6.6.1", "values": {"magnetic order": "ferrimagnetic", "net spin moment": 1.0, "spin moment of Cr": 2.5, "spin moment of Mn": 3.77}, "minus_measured": {"net spin moment": -0.23}, "volume_above_measured_percent": -4.5}], "meta-GGAs": [{"method": "LAK", "program": "VASP 6.6.1", "qualified_as": {"magnetic order": "undecided"}, "values": {"magnetic order": "ferrimagnetic", "net spin moment": 6.0, "spin moment of Cr": 2.83, "spin moment of Mn": 4.24}, "minus_measured": {"net spin moment": 4.77}, "volume_above_measured_percent": 3.9}, {"method": "MS2", "program": "VASP 6.6.1", "values": {"magnetic order": "ferrimagnetic", "net spin moment": 1.0, "spin moment of Cr": 2.58, "spin moment of Mn": 4.06}, "minus_measured": {"net spin moment": -0.23}, "volume_above_measured_percent": -1.0}, {"method": "OFR2", "program": "VASP 6.6.1", "values": {"magnetic order": "ferrimagnetic", "net spin moment": 1.0, "spin moment of Cr": 2.53, "spin moment of Mn": 3.9}, "minus_measured": {"net spin moment": -0.23}, "volume_above_measured_percent": -4.0}, {"method": "revTPSS", "program": "VASP 6.6.1", "values": {"magnetic order": "ferrimagnetic", "net spin moment": 1.0, "spin moment of Cr": 2.55, "spin moment of Mn": 3.94}, "minus_measured": {"net spin moment": -0.23}, "volume_above_measured_percent": -2.4}, {"method": "r²SCAN", "program": "our DFT code", "values": {"magnetic order": "ferrimagnetic", "net spin moment": 6.0, "spin moment of Cr": 2.79, "spin moment of Mn": 4.14}, "minus_measured": {"net spin moment": 4.77}, "volume_above_measured_percent": -0.2, "vCPU_hours": 0.25, "longest_run": "Our DFT code, r²SCAN single point (14 atoms, 6×6×6 k-mesh, spin-polarised): 19 s on 4 vCPUs (AMD EPYC)"}, {"method": "r²SCAN", "program": "VASP 6.6.1", "values": {"magnetic order": "ferrimagnetic", "net spin moment": 6.0, "spin moment of Cr": 2.79, "spin moment of Mn": 4.15}, "minus_measured": {"net spin moment": 4.77}, "volume_above_measured_percent": 0.0}, {"method": "r²SCAN+D3", "program": "our DFT code", "caution": "Some of these results are doubtful; see the notes after them.", "values": {"magnetic order": "ferrimagnetic", "net spin moment": 6.0, "spin moment of Cr": 2.77, "spin moment of Mn": 4.1}, "minus_measured": {"net spin moment": 4.77}, "volume_above_measured_percent": -2.0, "vCPU_hours": 0.28, "longest_run": "Our DFT code, r²SCAN+D3 relaxation (14 atoms, 4×4×4 k-mesh, spin-polarised, 5 steps): 18 s on 4 vCPUs (AMD EPYC)"}, {"method": "r²SCAN+D4", "program": "our DFT code", "values": {"magnetic order": "ferrimagnetic", "net spin moment": 6.0, "spin moment of Cr": 2.77, "spin moment of Mn": 4.11}, "minus_measured": {"net spin moment": 4.77}, "volume_above_measured_percent": -1.5, "vCPU_hours": 0.21, "longest_run": "Our DFT code, r²SCAN+D4 single point (14 atoms, 6×6×6 k-mesh, spin-polarised): 19 s on 4 vCPUs (AMD EPYC)"}, {"method": "r²SCAN+rVV10", "program": "our DFT code", "values": {"magnetic order": "ferrimagnetic", "net spin moment": 6.0, "spin moment of Cr": 2.77, "spin moment of Mn": 4.11}, "minus_measured": {"net spin moment": 4.77}, "volume_above_measured_percent": -1.3, "vCPU_hours": 0.4, "longest_run": "Our DFT code, r²SCAN+rVV10 single point with band energies (14 atoms, 6×6×6 k-mesh, bands at 15 k-points, spin-polarised): 18 s on 16 vCPUs (Intel Xeon)"}, {"method": "SCAN", "program": "VASP 6.6.1", "values": {"magnetic order": "ferrimagnetic", "net spin moment": 1.0, "spin moment of Cr": 2.61, "spin moment of Mn": 4.09}, "minus_measured": {"net spin moment": -0.23}, "volume_above_measured_percent": -1.2}], "functionals with a Hubbard U": [{"method": "PBE+U", "program": "our DFT code", "values": {"magnetic order": "ferromagnetic", "net spin moment": 11.0, "spin moment of Cr": 3.01, "spin moment of Mn": 4.31}, "minus_measured": {"net spin moment": 9.77}, "volume_above_measured_percent": 4.9, "vCPU_hours": 0.22, "longest_run": "Our DFT code, PBE+U single point (14 atoms, 4×4×4 k-mesh, spin-polarised, light settings): 16 s on 4 vCPUs (AMD EPYC)"}], "hybrid functionals": [{"method": "B3LYP", "program": "our DFT code", "qualified_as": {"magnetic order": "undecided"}, "values": {"magnetic order": "ferrimagnetic", "net spin moment": 6.0, "spin moment of Cr": 2.86, "spin moment of Mn": 4.28}, "minus_measured": {"net spin moment": 4.77}, "volume_above_measured_percent": 4.8, "vCPU_hours": 1.8, "longest_run": "Our DFT code, B3LYP single point with band energies (14 atoms, 3×3×3 k-mesh, bands at 2 k-points, spin-polarised): 1.7 min on 16 vCPUs (AMD EPYC)"}, {"method": "HSE06", "program": "our DFT code", "qualified_as": {"magnetic order": "its energy against the other sort of order wasn't established"}, "values": {"magnetic order": "ferromagnetic", "net spin moment": 11.0, "spin moment of Cr": 2.93, "spin moment of Mn": 4.3}, "minus_measured": {"net spin moment": 9.77}, "volume_above_measured_percent": 1.2, "vCPU_hours": 1.6, "longest_run": "Our DFT code, HSE06 relaxation (14 atoms, 3×3×3 k-mesh, spin-polarised, 5 steps): 73 s on 16 vCPUs (Intel Xeon)"}, {"method": "HSE06+D3", "program": "our DFT code", "qualified_as": {"magnetic order": "its energy against the other sort of order wasn't established"}, "caution": "Some of these results are doubtful; see the notes after them.", "values": {"magnetic order": "ferromagnetic", "net spin moment": 11.0, "spin moment of Cr": 2.9, "spin moment of Mn": 4.23}, "minus_measured": {"net spin moment": 9.77}, "volume_above_measured_percent": -2.6, "vCPU_hours": 2.2, "longest_run": "Our DFT code, HSE06+D3 single point (14 atoms, 3×3×3 k-mesh, spin-polarised): 97 s on 16 vCPUs (Intel Xeon)"}, {"method": "HSEsol", "program": "our DFT code", "qualified_as": {"magnetic order": "its energy against the other sort of order wasn't established"}, "values": {"magnetic order": "ferromagnetic", "net spin moment": 11.0, "spin moment of Cr": 2.9, "spin moment of Mn": 4.25}, "minus_measured": {"net spin moment": 9.77}, "volume_above_measured_percent": -1.7, "vCPU_hours": 3.5, "longest_run": "Our DFT code, HSEsol relaxation (14 atoms, 3×3×3 k-mesh, spin-polarised, 4 steps): 4.5 min on 16 vCPUs (Intel Xeon)"}, {"method": "PBE0", "program": "our DFT code", "qualified_as": {"magnetic order": "its energy against the other sort of order wasn't established"}, "values": {"magnetic order": "ferromagnetic", "net spin moment": 11.0, "spin moment of Cr": 2.92, "spin moment of Mn": 4.3}, "minus_measured": {"net spin moment": 9.77}, "volume_above_measured_percent": 1.1, "vCPU_hours": 2.0, "longest_run": "Our DFT code, PBE0 relaxation (14 atoms, 3×3×3 k-mesh, spin-polarised, 5 steps): 95 s on 16 vCPUs (Intel Xeon)"}, {"method": "r²SCAN0", "program": "our DFT code", "qualified_as": {"magnetic order": "its energy against the other sort of order wasn't established"}, "values": {"magnetic order": "ferromagnetic", "net spin moment": 11.0, "spin moment of Cr": 2.95, "spin moment of Mn": 4.36}, "minus_measured": {"net spin moment": 9.77}, "volume_above_measured_percent": 1.5, "vCPU_hours": 1.7, "longest_run": "Our DFT code, r²SCAN0 relaxation (14 atoms, 3×3×3 k-mesh, spin-polarised, 5 steps): 76 s on 16 vCPUs (Intel Xeon)"}, {"method": "r²SCANh", "program": "our DFT code", "qualified_as": {"magnetic order": "its energy against the other sort of order wasn't established"}, "values": {"magnetic order": "ferromagnetic", "net spin moment": 11.0, "spin moment of Cr": 2.92, "spin moment of Mn": 4.25}, "minus_measured": {"net spin moment": 9.77}, "volume_above_measured_percent": 1.0, "vCPU_hours": 1.6, "longest_run": "Our DFT code, r²SCANh single point with band energies (14 atoms, 3×3×3 k-mesh, bands at 3 k-points, spin-polarised): 60 s on 16 vCPUs (Intel Xeon)"}]}, "notes_on_the_results": {"notes_on_several_methods": [{"methods": ["PBE", "optB86b-vdW", "optB88-vdW", "rev-vdW-DF2", "vdW-DF-cx"], "note": "By our own fit to the orders' energies, the couplings compete. So a non-collinear order, which this search leaves out, may be lower."}, {"methods": ["PBE+D3", "revPBE+D3", "r²SCAN+D3", "HSE06+D3"], "note": "D3's coefficients change steeply with this crystal's size, which may have given it a false cell, energy, modulus or magnetic order."}]}}